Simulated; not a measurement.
{"formula": "CoS2", "space_group": "Pa-3", "property": "magnetic order and moments", "units": {"net spin moment": "μB per formula unit"}, "notes": ["A real order can be non-collinear, or repeat over a longer distance than any of the few arrangements that are calculated.", "A measured moment includes the orbital part, which a calculation without spin–orbit coupling leaves out.", "The measured volume is a single paper's, mostly at room temperature, and other papers' can differ from it by 1 or 2%.", "A ground state's magnetic order is among collinear orders.", "A ground state's net spin moment is of the spins alone.", "A hybrid's magnetic order is among a few collinear orders from r²SCAN's search.", "The starting structure is a measured one from the Crystallography Open Database, with 12 atoms in the primitive cell.", "The ground states with a U are in PBE+U (U = 3.32 eV on Co).", "Each ground state has the lowest of a few collinear magnetic orders, which needn't be the real crystal's.", "A method without structure_from relaxed the crystal itself. Its time sums all of its runs on this crystal, with any search of magnetic orders. A method with structure_from starts from that ground state, whose runs its time leaves out, and so does one with relaxed_again_from, which then relaxes the crystal by its own method. Runs on elements and free atoms, which many crystals share, are mostly left out too. Machines differ, so like runs' times can differ severalfold. K-points are counted before symmetry."], "notes_on_several_methods": [{"methods": ["AM05", "BLYP", "PBE", "PBEsol", "revPBE", "RPBE", "BEEF-vdW", "optB86b-vdW", "optB88-vdW", "PBE+D3", "rev-vdW-DF2", "revPBE+D3", "rVV10", "vdW-DF-cx", "vdW-DF2", "vdW-DF3-opt2", "LAK", "MS2", "OFR2", "revTPSS", "r²SCAN", "r²SCAN+D3", "r²SCAN+D4", "r²SCAN+rVV10", "r²SCAN-L"], "note": "The ground state's runs didn't search the filling of the open d or f shell, so a state of lower energy, perhaps with a gap, may have been missed."}], "measured": [{"quantity": "magnetic order", "value": "ferromagnetic", "conditions": "from the magnetisation, on a single crystal, at low temperature", "source": "Teruya et al., International Conference on Strongly Correlated Electron Systems, 2017"}, {"quantity": "net moment", "value": 0.93, "conditions": "from the magnetisation, on a single crystal", "source": "Teruya et al., International Conference on Strongly Correlated Electron Systems, 2017"}], "calculated": {"the local density approximation": [{"method": "LDA", "program": "our DFT code", "values": {"magnetic order": "none", "net spin moment": 0.0}, "minus_measured": {"net spin moment": -0.93}, "volume_above_measured_percent": -10.4, "vCPU_hours": 2.4, "longest_run": "Our DFT code, LDA relaxation (12 atoms, 250 k-points, spin-polarised, 6 steps): 97 s on 16 vCPUs (AMD EPYC)"}], "GGAs": [{"method": "AM05", "program": "VASP 6.6.1", "qualified_as": {"magnetic order": "its energy against the other sort of order wasn't established"}, "values": {"magnetic order": "ferromagnetic", "net spin moment": 0.48}, "minus_measured": {"net spin moment": -0.45}, "volume_above_measured_percent": -8.5}, {"method": "BLYP", "program": "our DFT code", "values": {"magnetic order": "ferromagnetic", "net spin moment": 1.0}, "minus_measured": {"net spin moment": 0.07}, "volume_above_measured_percent": 6.8, "vCPU_hours": 2.1, "longest_run": "Our DFT code, BLYP relaxation (24 atoms, 100 k-points, spin-polarised, 6 steps): 2.1 min on 16 vCPUs (AMD EPYC)"}, {"method": "PBE", "program": "VASP 6.6.1", "values": {"magnetic order": "ferromagnetic", "net spin moment": 1.0}, "minus_measured": {"net spin moment": 0.07}, "volume_above_measured_percent": -1.6}, {"method": "PBE", "program": "our DFT code", "values": {"magnetic order": "ferromagnetic", "net spin moment": 1.0}, "minus_measured": {"net spin moment": 0.07}, "volume_above_measured_percent": -1.7, "vCPU_hours": 2.6, "longest_run": "Our DFT code, PBE relaxation (24 atoms, 144 k-points, spin-polarised, 6 steps): 3.3 min on 16 vCPUs (AMD EPYC)"}, {"method": "PBEsol", "program": "our DFT code", "values": {"magnetic order": "ferromagnetic", "net spin moment": 0.88}, "minus_measured": {"net spin moment": -0.05}, "volume_above_measured_percent": -7.4, "vCPU_hours": 5.7, "longest_run": "Our DFT code, PBEsol relaxation (24 atoms, 432 k-points, spin-polarised, 6 steps): 4.2 min on 16 vCPUs (AMD EPYC)"}, {"method": "PBEsol", "program": "VASP 6.6.1", "values": {"magnetic order": "ferromagnetic", "net spin moment": 0.89}, "minus_measured": {"net spin moment": -0.04}, "volume_above_measured_percent": -7.2}, {"method": "revPBE", "program": "our DFT code", "values": {"magnetic order": "ferromagnetic", "net spin moment": 1.0}, "minus_measured": {"net spin moment": 0.07}, "volume_above_measured_percent": 0.6, "vCPU_hours": 2.3, "longest_run": "Our DFT code, revPBE relaxation (24 atoms, 144 k-points, spin-polarised, 6 steps): 1.9 min on 16 vCPUs (AMD EPYC)"}, {"method": "RPBE", "program": "our DFT code", "values": {"magnetic order": "ferromagnetic", "net spin moment": 1.0}, "minus_measured": {"net spin moment": 0.07}, "volume_above_measured_percent": 1.5, "vCPU_hours": 1.5, "longest_run": "Our DFT code, RPBE relaxation (12 atoms, 250 k-points, spin-polarised, 8 steps): 62 s on 16 vCPUs (Intel Xeon)"}], "GGAs with dispersion forces": [{"method": "BEEF-vdW", "program": "VASP 6.6.1", "values": {"magnetic order": "ferromagnetic", "net spin moment": 1.0}, "minus_measured": {"net spin moment": 0.07}, "volume_above_measured_percent": 1.3}, {"method": "optB86b-vdW", "program": "VASP 6.6.1", "values": {"magnetic order": "ferromagnetic", "net spin moment": 0.98}, "minus_measured": {"net spin moment": 0.05}, "volume_above_measured_percent": -3.3}, {"method": "optB88-vdW", "program": "VASP 6.6.1", "values": {"magnetic order": "ferromagnetic", "net spin moment": 1.0}, "minus_measured": {"net spin moment": 0.07}, "volume_above_measured_percent": -0.2}, {"method": "PBE+D3", "program": "our DFT code", "values": {"magnetic order": "ferromagnetic", "net spin moment": 0.97}, "minus_measured": {"net spin moment": 0.04}, "volume_above_measured_percent": -5.5, "vCPU_hours": 2.5, "longest_run": "Our DFT code, PBE+D3 single point (24 atoms, 432 k-points, spin-polarised): 1.9 min on 16 vCPUs (Intel Xeon)"}, {"method": "rev-vdW-DF2", "program": "VASP 6.6.1", "values": {"magnetic order": "ferromagnetic", "net spin moment": 0.98}, "minus_measured": {"net spin moment": 0.05}, "volume_above_measured_percent": -3.1}, {"method": "revPBE+D3", "program": "our DFT code", "values": {"magnetic order": "ferromagnetic", "net spin moment": 0.97}, "minus_measured": {"net spin moment": 0.04}, "volume_above_measured_percent": -7.1, "vCPU_hours": 3.6, "longest_run": "Our DFT code, revPBE+D3 relaxation (24 atoms, 144 k-points, spin-polarised, 9 steps): 4.3 min on 16 vCPUs (AMD EPYC)"}, {"method": "rVV10", "program": "VASP 6.6.1", "values": {"magnetic order": "ferromagnetic", "net spin moment": 1.0}, "minus_measured": {"net spin moment": 0.07}, "volume_above_measured_percent": 2.5}, {"method": "vdW-DF-cx", "program": "VASP 6.6.1", "values": {"magnetic order": "ferromagnetic", "net spin moment": 0.93}, "minus_measured": {"net spin moment": 0.0}, "volume_above_measured_percent": -5.5}, {"method": "vdW-DF2", "program": "VASP 6.6.1", "values": {"magnetic order": "ferromagnetic", "net spin moment": 1.0}, "minus_measured": {"net spin moment": 0.07}, "volume_above_measured_percent": 11.8}, {"method": "vdW-DF3-opt2", "program": "VASP 6.6.1", "values": {"magnetic order": "ferromagnetic", "net spin moment": 0.96}, "minus_measured": {"net spin moment": 0.03}, "volume_above_measured_percent": -3.8}], "meta-GGAs": [{"method": "MS2", "program": "VASP 6.6.1", "notes": ["In our tests on magnetic metals, MS2's runs in VASP on one structure settled in states up to 0.17 eV per atom apart."], "values": {"magnetic order": "ferromagnetic", "net spin moment": 1.0}, "minus_measured": {"net spin moment": 0.07}, "volume_above_measured_percent": -0.2}, {"method": "OFR2", "program": "VASP 6.6.1", "values": {"magnetic order": "ferromagnetic", "net spin moment": 1.0}, "minus_measured": {"net spin moment": 0.07}, "volume_above_measured_percent": -3.1}, {"method": "revTPSS", "program": "VASP 6.6.1", "values": {"magnetic order": "ferromagnetic", "net spin moment": 1.0}, "minus_measured": {"net spin moment": 0.07}, "volume_above_measured_percent": -3.4}, {"method": "r²SCAN", "program": "our DFT code", "values": {"magnetic order": "ferromagnetic", "net spin moment": 1.0}, "minus_measured": {"net spin moment": 0.07}, "volume_above_measured_percent": -0.6, "vCPU_hours": 5.2, "longest_run": "Our DFT code, r²SCAN relaxation (24 atoms, 144 k-points, spin-polarised, 7 steps): 6.7 min on 16 vCPUs (AMD EPYC)"}, {"method": "r²SCAN", "program": "VASP 6.6.1", "values": {"magnetic order": "ferromagnetic", "net spin moment": 1.0}, "minus_measured": {"net spin moment": 0.07}, "volume_above_measured_percent": -0.6}, {"method": "r²SCAN", "program": "ABINIT 10.8.3", "values": {"magnetic order": "ferromagnetic", "net spin moment": 1.0}, "minus_measured": {"net spin moment": 0.07}, "volume_above_measured_percent": -0.3}, {"method": "r²SCAN+D3", "program": "our DFT code", "values": {"magnetic order": "ferromagnetic", "net spin moment": 1.0}, "minus_measured": {"net spin moment": 0.07}, "volume_above_measured_percent": -2.4, "vCPU_hours": 4.5, "longest_run": "Our DFT code, r²SCAN+D3 relaxation (24 atoms, 144 k-points, spin-polarised, 7 steps): 7.8 min on 16 vCPUs (Intel Xeon)"}, {"method": "r²SCAN+D4", "program": "our DFT code", "values": {"magnetic order": "ferromagnetic", "net spin moment": 1.0}, "minus_measured": {"net spin moment": 0.07}, "volume_above_measured_percent": -1.8, "vCPU_hours": 3.4, "longest_run": "Our DFT code, r²SCAN+D4 relaxation (24 atoms, 144 k-points, spin-polarised, 7 steps): 3.4 min on 16 vCPUs (AMD EPYC)"}, {"method": "r²SCAN+rVV10", "program": "our DFT code", "values": {"magnetic order": "ferromagnetic", "net spin moment": 1.0}, "minus_measured": {"net spin moment": 0.07}, "volume_above_measured_percent": -1.8, "vCPU_hours": 3.2, "longest_run": "Our DFT code, r²SCAN+rVV10 relaxation (24 atoms, 144 k-points, spin-polarised, 7 steps): 2.9 min on 16 vCPUs (AMD EPYC)"}, {"method": "r²SCAN-L", "program": "VASP 6.6.1", "values": {"magnetic order": "ferromagnetic", "net spin moment": 1.0}, "minus_measured": {"net spin moment": 0.07}, "volume_above_measured_percent": 0.3}], "functionals with a Hubbard U": [{"method": "PBE+U", "program": "our DFT code", "values": {"magnetic order": "ferromagnetic", "net spin moment": 1.0}, "minus_measured": {"net spin moment": 0.07}, "volume_above_measured_percent": 4.4, "vCPU_hours": 6.3, "longest_run": "Our DFT code, PBE+U relaxation (24 atoms, 144 k-points, spin-polarised, 20 steps): 7.2 min on 16 vCPUs (AMD EPYC)"}], "hybrid functionals": [{"method": "B3LYP", "program": "our DFT code", "values": {"magnetic order": "ferromagnetic", "net spin moment": 1.0}, "minus_measured": {"net spin moment": 0.07}, "volume_above_measured_percent": 14.1, "vCPU_hours": 31, "longest_run": "Our DFT code, B3LYP single point (12 atoms, 5×5×5 k-mesh, spin-polarised): 33 min on 16 vCPUs (Intel Xeon)"}, {"method": "HSE06", "program": "our DFT code", "values": {"magnetic order": "ferromagnetic", "net spin moment": 1.0}, "minus_measured": {"net spin moment": 0.07}, "volume_above_measured_percent": 4.6, "vCPU_hours": 43, "longest_run": "Our DFT code, HSE06 relaxation (12 atoms, 5×5×5 k-mesh, spin-polarised, 9 steps): 44 min on 16 vCPUs (AMD EPYC)"}, {"method": "HSE06+D3", "program": "our DFT code", "qualified_as": {"magnetic order": "undecided"}, "values": {"magnetic order": "ferromagnetic", "net spin moment": 1.0}, "minus_measured": {"net spin moment": 0.07}, "volume_above_measured_percent": -1.2, "vCPU_hours": 26, "longest_run": "Our DFT code, HSE06+D3 relaxation (12 atoms, 5×5×5 k-mesh, spin-polarised, 7 steps): 24 min on 16 vCPUs (AMD EPYC)"}, {"method": "HSEsol", "program": "our DFT code", "qualified_as": {"magnetic order": "undecided"}, "values": {"magnetic order": "ferromagnetic", "net spin moment": 1.0}, "minus_measured": {"net spin moment": 0.07}, "volume_above_measured_percent": -0.9, "vCPU_hours": 24, "longest_run": "Our DFT code, HSEsol relaxation (12 atoms, 5×5×5 k-mesh, spin-polarised, 7 steps): 27 min on 16 vCPUs (AMD EPYC)"}, {"method": "PBE0", "program": "our DFT code", "values": {"magnetic order": "ferromagnetic", "net spin moment": 1.0}, "minus_measured": {"net spin moment": 0.07}, "volume_above_measured_percent": 4.7, "vCPU_hours": 18, "longest_run": "Our DFT code, PBE0 single point (12 atoms, 5×5×5 k-mesh, spin-polarised): 10 min on 16 vCPUs (AMD EPYC)"}, {"method": "r²SCANh", "program": "our DFT code", "qualified_as": {"magnetic order": "undecided"}, "values": {"magnetic order": "ferromagnetic", "net spin moment": 1.0}, "minus_measured": {"net spin moment": 0.07}, "volume_above_measured_percent": 0.8, "vCPU_hours": 14, "longest_run": "Our DFT code, r²SCANh single point (12 atoms, 5×5×5 k-mesh, spin-polarised): 10 min on 16 vCPUs (AMD EPYC)"}]}, "without_a_value": [{"methods": ["r²SCAN0 in our DFT code"], "why": "It gave no result. The electrons lost their state as the crystal relaxed in r²SCAN0."}, {"methods": ["SCAN in VASP"], "why": "Our set-up doesn't run it."}], "notes_on_the_results": {"notes_on_several_methods": [{"methods": ["B3LYP", "HSE06", "HSE06+D3", "HSEsol", "PBE0"], "note": "Its relaxed structure has space group Pbca."}]}}